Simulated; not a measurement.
{"formula": "Mn2O3", "space_group": "Pbca", "property": "cell", "units": {"volume": "Å³ per atom", "a": "Å", "b": "Å", "c": "Å"}, "notes": ["The measured volume is a single paper's, mostly at room temperature, and other papers' can differ from it by 1 or 2%.", "A calculated cell leaves out zero-point and thermal expansion, unless its method names them.", "The starting structure is a measured one from the Crystallography Open Database, with 80 atoms in the primitive cell.", "The ground states with a U are in r²SCAN+U (U = 1.7 eV on Mn) and PBE+U (U = 3.9 eV on Mn).", "Each ground state has the lowest of a few collinear magnetic orders, which needn't be the real crystal's.", "A method without structure_from relaxed the crystal itself. Its time sums all of its runs on this crystal, with any search of magnetic orders. A method with structure_from starts from that ground state, whose runs its time leaves out, and so does one with relaxed_again_from, which then relaxes the crystal by its own method. Runs on elements and free atoms, which many crystals share, are mostly left out too. Machines differ, so like runs' times can differ severalfold. K-points are counted before symmetry."], "notes_on_several_methods": [{"methods": ["LDA", "AM05", "PBEsol", "optB88-vdW", "rev-vdW-DF2", "revPBE+D3", "vdW-DF-cx", "vdW-DF2", "vdW-DF3-opt2", "revTPSS", "r²SCAN in VASP 6.6.1"], "note": "The ground state's runs didn't search the filling of the open d or f shell, so a state of lower energy, perhaps with a gap, may have been missed."}], "measured": [{"quantity": "volume", "value": 10.43, "conditions": "at an unlisted temperature", "source": "Geller, Acta Crystallographica B, 1971; COD 9007520"}, {"quantity": "a", "value": 9.405, "conditions": "at an unlisted temperature", "source": "Geller, Acta Crystallographica B, 1971; COD 9007520"}, {"quantity": "b", "value": 9.423, "conditions": "at an unlisted temperature", "source": "Geller, Acta Crystallographica B, 1971; COD 9007520"}, {"quantity": "c", "value": 9.416, "conditions": "at an unlisted temperature", "source": "Geller, Acta Crystallographica B, 1971; COD 9007520"}], "calculated": {"learned potentials": [{"method": "PET-OMATPES (a learned potential that was trained on r²SCAN), at its own relaxed structure and not DFT's", "program": "UPET 0.3.1; MACE 0.3.16; ASE 3.30", "calculation": "a look by learned potentials", "qualified_as": {"volume": "in space group Pa-3"}, "values": {"volume": 10.41}, "minus_measured": {"volume": -0.02}, "vCPU_hours": 0.97, "longest_run": "The learned potentials MACE-MPA-0, PET-MAD, PET-OMat and PET-OMATPES, relaxation in each (80 atoms): 2.6 min on 4 vCPUs (AMD EPYC)"}], "the local density approximation": [{"method": "LDA", "program": "our DFT code", "values": {"volume": 9.55}, "minus_measured": {"volume": -0.88}, "volume_above_measured_percent": -8.5, "magnetic_order": "ferrimagnetic", "vCPU_hours": 46, "longest_run": "Our DFT code, LDA relaxation (80 atoms, 54 k-points, spin-polarised, 8 steps): 9.4 min on 16 vCPUs (Intel Xeon)", "notes_on_the_results": {"notes": ["Its relaxed structure has space group Ibca."]}}], "GGAs": [{"method": "AM05", "program": "VASP 6.6.1", "values": {"volume": 10.34}, "minus_measured": {"volume": -0.09}, "volume_above_measured_percent": -0.8, "magnetic_order": "antiferromagnetic"}, {"method": "BLYP", "program": "our DFT code", "values": {"volume": 10.95, "a": 9.596, "b": 9.616, "c": 9.491}, "minus_measured": {"volume": 0.52, "a": 0.191, "b": 0.193, "c": 0.075}, "volume_above_measured_percent": 4.9, "magnetic_order": "antiferromagnetic", "vCPU_hours": 58, "longest_run": "Our DFT code, BLYP relaxation (80 atoms, 54 k-points, spin-polarised, 9 steps): 20 min on 16 vCPUs (Intel Xeon)"}, {"method": "PBE", "program": "our DFT code", "values": {"volume": 10.6, "a": 9.457, "b": 9.505, "c": 9.436}, "minus_measured": {"volume": 0.17, "a": 0.052, "b": 0.082, "c": 0.02}, "volume_above_measured_percent": 1.6, "magnetic_order": "antiferromagnetic, undecided", "vCPU_hours": 89, "longest_run": "Our DFT code, PBE relaxation (80 atoms, 54 k-points, spin-polarised, 26 steps): 1.7 h on 16 vCPUs (Intel Xeon)"}, {"method": "PBEsol", "program": "our DFT code", "values": {"volume": 10.01, "a": 9.299, "b": 9.319, "c": 9.242}, "minus_measured": {"volume": -0.42, "a": -0.106, "b": -0.104, "c": -0.174}, "volume_above_measured_percent": -4.0, "magnetic_order": "ferrimagnetic, undecided", "vCPU_hours": 219, "longest_run": "Our DFT code, PBEsol relaxation, unconverged (80 atoms, 54 k-points, spin-polarised, 30 steps): 8.7 h on 16 vCPUs (Intel Xeon)"}, {"method": "PBEsol", "program": "VASP 6.6.1", "values": {"volume": 10.32}, "minus_measured": {"volume": -0.11}, "volume_above_measured_percent": -1.1, "magnetic_order": "antiferromagnetic, undecided"}, {"method": "revPBE", "program": "our DFT code", "values": {"volume": 10.86, "a": 9.533, "b": 9.558, "c": 9.537}, "minus_measured": {"volume": 0.43, "a": 0.128, "b": 0.135, "c": 0.121}, "volume_above_measured_percent": 4.1, "magnetic_order": "antiferromagnetic", "vCPU_hours": 46, "longest_run": "Our DFT code, revPBE relaxation (80 atoms, 54 k-points, spin-polarised, 16 steps): 18 min on 16 vCPUs (AMD EPYC)"}, {"method": "RPBE", "program": "our DFT code", "values": {"volume": 10.96, "a": 9.563, "b": 9.588, "c": 9.564}, "minus_measured": {"volume": 0.53, "a": 0.158, "b": 0.165, "c": 0.148}, "volume_above_measured_percent": 5.1, "magnetic_order": "antiferromagnetic", "vCPU_hours": 79, "longest_run": "Our DFT code, RPBE relaxation (80 atoms, 54 k-points, spin-polarised, 14 steps): 30 min on 16 vCPUs (Intel Xeon)"}], "GGAs with dispersion forces": [{"method": "BEEF-vdW", "program": "VASP 6.6.1", "values": {"volume": 10.84, "a": 9.508, "b": 9.582, "c": 9.518}, "minus_measured": {"volume": 0.41, "a": 0.103, "b": 0.159, "c": 0.102}, "volume_above_measured_percent": 3.9, "magnetic_order": "antiferromagnetic"}, {"method": "optB88-vdW", "program": "VASP 6.6.1", "values": {"volume": 10.6}, "minus_measured": {"volume": 0.17}, "volume_above_measured_percent": 1.6, "magnetic_order": "antiferromagnetic"}, {"method": "PBE+D3", "program": "our DFT code", "caution": "Some of these results are doubtful; see the notes after them.", "values": {"volume": 10.42, "a": 9.412, "b": 9.446, "c": 9.381}, "minus_measured": {"volume": -0.01, "a": 0.007, "b": 0.023, "c": -0.035}, "volume_above_measured_percent": -0.1, "magnetic_order": "antiferromagnetic, undecided", "vCPU_hours": 83, "longest_run": "Our DFT code, PBE+D3 relaxation (80 atoms, 54 k-points, spin-polarised, 15 steps): 30 min on 16 vCPUs (Intel Xeon)", "notes_on_the_results": {"notes": ["D3's coefficients change steeply with this crystal's size, which may have given it a false cell, energy, modulus or magnetic order."]}}, {"method": "rev-vdW-DF2", "program": "VASP 6.6.1", "values": {"volume": 10.52}, "minus_measured": {"volume": 0.09}, "volume_above_measured_percent": 0.8, "magnetic_order": "antiferromagnetic, undecided"}, {"method": "revPBE+D3", "program": "our DFT code", "caution": "Some of these results are doubtful; see the notes after them.", "values": {"volume": 10.5, "a": 9.461, "b": 9.42, "c": 9.422}, "minus_measured": {"volume": 0.07, "a": 0.056, "b": -0.003, "c": 0.006}, "volume_above_measured_percent": 0.6, "magnetic_order": "antiferromagnetic, undecided", "vCPU_hours": 55, "longest_run": "Our DFT code, revPBE+D3 relaxation (80 atoms, 54 k-points, spin-polarised, 14 steps): 17 min on 16 vCPUs (AMD EPYC)", "notes_on_the_results": {"notes": ["D3's coefficients change steeply with this crystal's size, which may have given it a false cell, energy, modulus or magnetic order."]}}, {"method": "vdW-DF-cx", "program": "VASP 6.6.1", "values": {"volume": 10.4}, "minus_measured": {"volume": -0.03}, "volume_above_measured_percent": -0.3, "magnetic_order": "antiferromagnetic"}, {"method": "vdW-DF2", "program": "VASP 6.6.1", "values": {"volume": 11.25, "a": 9.656, "b": 9.657, "c": 9.653}, "minus_measured": {"volume": 0.82, "a": 0.251, "b": 0.234, "c": 0.237}, "volume_above_measured_percent": 7.9, "magnetic_order": "ferrimagnetic, undecided"}, {"method": "vdW-DF3-opt2", "program": "VASP 6.6.1", "values": {"volume": 10.32, "a": 9.325, "b": 9.384, "c": 9.439}, "minus_measured": {"volume": -0.11, "a": -0.08, "b": -0.039, "c": 0.023}, "volume_above_measured_percent": -1.0, "magnetic_order": "ferrimagnetic, undecided"}], "meta-GGAs": [{"method": "LAK", "program": "VASP 6.6.1", "values": {"volume": 10.74, "a": 9.515, "b": 9.521, "c": 9.484}, "minus_measured": {"volume": 0.31, "a": 0.11, "b": 0.098, "c": 0.068}, "volume_above_measured_percent": 3.0, "magnetic_order": "antiferromagnetic"}, {"method": "revTPSS", "program": "VASP 6.6.1", "values": {"volume": 10.53}, "minus_measured": {"volume": 0.1}, "volume_above_measured_percent": 0.9, "magnetic_order": "antiferromagnetic"}, {"method": "r²SCAN", "program": "our DFT code", "values": {"volume": 10.4, "a": 9.385, "b": 9.451, "c": 9.381}, "minus_measured": {"volume": -0.03, "a": -0.02, "b": 0.028, "c": -0.035}, "volume_above_measured_percent": -0.3, "magnetic_order": "antiferromagnetic", "vCPU_hours": 33, "longest_run": "Our DFT code, r²SCAN relaxation (80 atoms, 54 k-points, spin-polarised, 2 steps): 10 min on 16 vCPUs (Intel Xeon)"}, {"method": "r²SCAN+D3", "program": "our DFT code", "values": {"volume": 10.33, "a": 9.364, "b": 9.429, "c": 9.36}, "minus_measured": {"volume": -0.1, "a": -0.041, "b": 0.006, "c": -0.056}, "volume_above_measured_percent": -1.0, "magnetic_order": "antiferromagnetic", "vCPU_hours": 72, "longest_run": "Our DFT code, r²SCAN+D3 relaxation (80 atoms, 54 k-points, spin-polarised, 13 steps): 7.8 min on 16 vCPUs (AMD EPYC)"}, {"method": "r²SCAN+D4", "program": "our DFT code", "values": {"volume": 10.33, "a": 9.412, "b": 9.437, "c": 9.307}, "minus_measured": {"volume": -0.1, "a": 0.007, "b": 0.014, "c": -0.109}, "volume_above_measured_percent": -0.9, "magnetic_order": "antiferromagnetic", "vCPU_hours": 35, "longest_run": "Our DFT code, r²SCAN+D4 relaxation (80 atoms, 54 k-points, spin-polarised, 12 steps): 13 min on 16 vCPUs (Intel Xeon)"}, {"method": "r²SCAN+rVV10", "program": "our DFT code", "values": {"volume": 10.31, "a": 9.355, "b": 9.423, "c": 9.354}, "minus_measured": {"volume": -0.12, "a": -0.05, "b": 0.0, "c": -0.062}, "volume_above_measured_percent": -1.2, "magnetic_order": "antiferromagnetic", "vCPU_hours": 30, "longest_run": "Our DFT code, r²SCAN+rVV10 relaxation (80 atoms, 54 k-points, spin-polarised, 13 steps): 8.4 min on 16 vCPUs (Intel Xeon)"}, {"method": "SCAN", "program": "VASP 6.6.1", "values": {"volume": 10.34, "a": 9.399, "b": 9.425, "c": 9.34}, "minus_measured": {"volume": -0.09, "a": -0.006, "b": 0.002, "c": -0.076}, "volume_above_measured_percent": -0.8, "magnetic_order": "antiferromagnetic"}], "functionals with a Hubbard U": [{"method": "PBE+U", "program": "our DFT code", "values": {"volume": 11.11, "a": 9.622, "b": 9.629, "c": 9.59}, "minus_measured": {"volume": 0.68, "a": 0.217, "b": 0.206, "c": 0.174}, "volume_above_measured_percent": 6.5, "magnetic_order": "ferromagnetic", "vCPU_hours": 19, "longest_run": "Our DFT code, PBE+U search for the lowest filling of the orbitals (80 atoms, 4 k-points, spin-polarised, light settings): 12 min on 4 vCPUs (Intel Xeon)"}, {"method": "r²SCAN+U", "program": "our DFT code", "values": {"volume": 10.61, "a": 9.476, "b": 9.482, "c": 9.443}, "minus_measured": {"volume": 0.18, "a": 0.071, "b": 0.059, "c": 0.027}, "volume_above_measured_percent": 1.7, "magnetic_order": "ferromagnetic", "vCPU_hours": 23, "longest_run": "Our DFT code, r²SCAN+U search for the lowest filling of the orbitals (80 atoms, 4 k-points, spin-polarised, light settings): 27 min on 4 vCPUs (Intel Xeon)"}], "hybrid functionals": [{"method": "B3LYP", "program": "our DFT code", "values": {"volume": 10.69, "a": 9.493, "b": 9.541, "c": 9.446}, "minus_measured": {"volume": 0.26, "a": 0.088, "b": 0.118, "c": 0.03}, "volume_above_measured_percent": 2.5, "magnetic_order": "antiferromagnetic", "vCPU_hours": 47, "longest_run": "Our DFT code, r²SCAN relaxation (80 atoms, 54 k-points, spin-polarised, 2 steps): 10 min on 16 vCPUs (Intel Xeon)"}, {"method": "HSE06", "program": "our DFT code", "values": {"volume": 10.42, "a": 9.41, "b": 9.462, "c": 9.366}, "minus_measured": {"volume": -0.01, "a": 0.005, "b": 0.039, "c": -0.05}, "volume_above_measured_percent": -0.1, "magnetic_order": "antiferromagnetic", "vCPU_hours": 50, "longest_run": "Our DFT code, r²SCAN relaxation (80 atoms, 54 k-points, spin-polarised, 2 steps): 10 min on 16 vCPUs (Intel Xeon)"}, {"method": "HSE06+D3", "program": "our DFT code", "values": {"volume": 10.26, "a": 9.358, "b": 9.412, "c": 9.318}, "minus_measured": {"volume": -0.17, "a": -0.047, "b": -0.011, "c": -0.098}, "volume_above_measured_percent": -1.7, "magnetic_order": "antiferromagnetic", "vCPU_hours": 56, "longest_run": "Our DFT code, HSE06+D3 single point (80 atoms, 2 k-points, spin-polarised): 22 min on 32 vCPUs (Intel Xeon)"}, {"method": "HSEsol", "program": "our DFT code", "values": {"volume": 10.14, "a": 9.324, "b": 9.376, "c": 9.282}, "minus_measured": {"volume": -0.29, "a": -0.081, "b": -0.047, "c": -0.134}, "volume_above_measured_percent": -2.8, "magnetic_order": "antiferromagnetic", "vCPU_hours": 88, "longest_run": "Our DFT code, HSEsol relaxation (80 atoms, 2 k-points, spin-polarised, 8 steps): 26 min on 32 vCPUs (AMD EPYC)"}, {"method": "PBE0", "program": "our DFT code", "values": {"volume": 10.42, "a": 9.408, "b": 9.46, "c": 9.364}, "minus_measured": {"volume": -0.01, "a": 0.003, "b": 0.037, "c": -0.052}, "volume_above_measured_percent": -0.1, "magnetic_order": "antiferromagnetic", "vCPU_hours": 60, "longest_run": "Our DFT code, PBE0 single point (80 atoms, 2 k-points, spin-polarised): 17 min on 32 vCPUs (Intel Xeon)"}, {"method": "r²SCAN0", "program": "our DFT code", "values": {"volume": 10.29, "a": 9.366, "b": 9.422, "c": 9.328}, "minus_measured": {"volume": -0.14, "a": -0.039, "b": -0.001, "c": -0.088}, "volume_above_measured_percent": -1.4, "magnetic_order": "antiferromagnetic", "vCPU_hours": 50, "longest_run": "Our DFT code, r²SCAN relaxation (80 atoms, 54 k-points, spin-polarised, 2 steps): 10 min on 16 vCPUs (Intel Xeon)"}, {"method": "r²SCANh", "program": "our DFT code", "values": {"volume": 10.37, "a": 9.387, "b": 9.444, "c": 9.358}, "minus_measured": {"volume": -0.06, "a": -0.018, "b": 0.021, "c": -0.058}, "volume_above_measured_percent": -0.6, "magnetic_order": "antiferromagnetic", "vCPU_hours": 48, "longest_run": "Our DFT code, r²SCAN single point with band energies (80 atoms, 54 k-points, bands at 47 k-points, spin-polarised): 13 min on 16 vCPUs (Intel Xeon)"}]}, "without_a_value": [{"methods": ["optB86b-vdW in VASP", "rVV10 in VASP", "r²SCAN in ABINIT", "PBE in VASP"], "why": "It gave no result. It was stopped before it finished."}, {"methods": ["r²SCAN-L in VASP"], "why": "Our set-up doesn't run it."}, {"methods": ["OFR2 in VASP"], "why": "Our set-up doesn't run it."}], "notes_on_the_results": {"notes_on_several_methods": [{"methods": ["AM05", "PBEsol in VASP 6.6.1", "optB88-vdW", "rev-vdW-DF2", "vdW-DF-cx", "revTPSS"], "note": "Its relaxed structure has space group Ia-3."}, {"methods": ["PBEsol in our DFT code", "revPBE+D3", "vdW-DF2"], "note": "Its relaxed structure has space group Ia-3, to within 0.1 Å."}]}}